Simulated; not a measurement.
{"formula": "SiS2", "space_group": "Ibam", "property": "cell", "units": {"volume": "Å³ per atom", "a": "Å", "b": "Å", "c": "Å"}, "notes": ["The measured volume is a single paper's, mostly at room temperature, and other papers' can differ from it by 1 or 2%.", "A calculated cell leaves out zero-point and thermal expansion, unless its method names them.", "The starting structure is a measured one from the Crystallography Open Database, with 6 atoms in the primitive cell.", "A method without structure_from relaxed the crystal itself. Its time sums all of its runs on this crystal, with any search of magnetic orders. A method with structure_from starts from that ground state, whose runs its time leaves out, and so does one with relaxed_again_from, which then relaxes the crystal by its own method. Runs on elements and free atoms, which many crystals share, are mostly left out too. Machines differ, so like runs' times can differ severalfold. K-points are counted before symmetry."], "notes_on_several_methods": [{"methods": ["MACE-MPA-0 (a learned potential that was trained on PBE), at its own relaxed structure and not DFT's", "PET-MAD (a learned potential that was trained on r²SCAN), at its own relaxed structure and not DFT's", "PET-OMat (a learned potential that was trained on PBE), at its own relaxed structure and not DFT's", "PET-OMATPES (a learned potential that was trained on r²SCAN), at its own relaxed structure and not DFT's"], "note": "If its parts are held together only weakly, the volume can be far off, since the energy then changes little with the gaps between them and no potential has dispersion."}], "caution": "Some of these results are doubtful; see the notes after them.", "measured": [{"quantity": "volume", "value": 24.64, "conditions": "at an unlisted temperature", "source": "Zintl and Loosen, Zeitschrift für Physikalische Chemie, 1935; COD 1010272", "remark": "Cells that old were often given in kX units, and so may be 0.2% too short."}, {"quantity": "a", "value": 5.6, "conditions": "at an unlisted temperature", "source": "Zintl and Loosen, Zeitschrift für Physikalische Chemie, 1935; COD 1010272"}, {"quantity": "b", "value": 9.55, "conditions": "at an unlisted temperature", "source": "Zintl and Loosen, Zeitschrift für Physikalische Chemie, 1935; COD 1010272"}, {"quantity": "c", "value": 5.53, "conditions": "at an unlisted temperature", "source": "Zintl and Loosen, Zeitschrift für Physikalische Chemie, 1935; COD 1010272"}], "calculated": {"learned potentials": [{"method": "MACE-MPA-0 (a learned potential that was trained on PBE), at its own relaxed structure and not DFT's", "program": "UPET 0.3.1; MACE 0.3.16; ASE 3.30", "calculation": "a look by learned potentials", "values": {"volume": 29.44}, "minus_measured": {"volume": 4.8}, "vCPU_hours": 0.51, "longest_run": "The learned potentials MACE-MPA-0, PET-MAD, PET-OMat and PET-OMATPES, relaxation in each (32 atoms): 1.9 min on 4 vCPUs (AMD EPYC)", "time_is_shared_with": ["PET-MAD", "PET-OMATPES", "PET-OMat"]}, {"method": "PET-MAD (a learned potential that was trained on r²SCAN), at its own relaxed structure and not DFT's", "program": "UPET 0.3.1; MACE 0.3.16; ASE 3.30", "calculation": "a look by learned potentials", "values": {"volume": 26.6}, "minus_measured": {"volume": 1.96}, "vCPU_hours": 0.51, "longest_run": "The learned potentials MACE-MPA-0, PET-MAD, PET-OMat and PET-OMATPES, relaxation in each (32 atoms): 1.9 min on 4 vCPUs (AMD EPYC)", "time_is_shared_with": ["PET-OMATPES", "PET-OMat", "MACE-MPA-0"]}, {"method": "PET-OMat (a learned potential that was trained on PBE), at its own relaxed structure and not DFT's", "program": "UPET 0.3.1; MACE 0.3.16; ASE 3.30", "calculation": "a look by learned potentials", "values": {"volume": 34.18}, "minus_measured": {"volume": 9.54}, "vCPU_hours": 0.51, "longest_run": "The learned potentials MACE-MPA-0, PET-MAD, PET-OMat and PET-OMATPES, relaxation in each (32 atoms): 1.9 min on 4 vCPUs (AMD EPYC)", "time_is_shared_with": ["PET-MAD", "PET-OMATPES", "MACE-MPA-0"]}, {"method": "PET-OMATPES (a learned potential that was trained on r²SCAN), at its own relaxed structure and not DFT's", "program": "UPET 0.3.1; MACE 0.3.16; ASE 3.30", "calculation": "a look by learned potentials", "values": {"volume": 26.54}, "minus_measured": {"volume": 1.9}, "vCPU_hours": 0.51, "longest_run": "The learned potentials MACE-MPA-0, PET-MAD, PET-OMat and PET-OMATPES, relaxation in each (32 atoms): 1.9 min on 4 vCPUs (AMD EPYC)", "time_is_shared_with": ["PET-MAD", "PET-OMat", "MACE-MPA-0"]}], "the local density approximation": [{"method": "LDA", "program": "our DFT code", "values": {"volume": 22.82, "a": 5.749, "b": 8.648, "c": 5.507}, "minus_measured": {"volume": -1.82, "a": 0.149, "b": -0.902, "c": -0.023}, "volume_above_measured_percent": -7.4, "vCPU_hours": 0.03, "longest_run": "Our DFT code, LDA relaxation (6 atoms, 300 k-points, 5 steps): 7 s on 4 vCPUs (AMD EPYC)"}], "GGAs": [{"method": "AM05", "program": "VASP 6.6.1", "caution": "Some of these results are doubtful; see the notes after them.", "values": {"volume": 73.23}, "minus_measured": {"volume": 48.59}, "volume_above_measured_percent": 197.1}, {"method": "BLYP", "program": "our DFT code", "caution": "Some of these results are doubtful; see the notes after them.", "values": {"volume": 90.74}, "minus_measured": {"volume": 66.1}, "volume_above_measured_percent": 268.2, "vCPU_hours": 0.07, "longest_run": "Our DFT code, BLYP relaxation (6 atoms, 72 k-points, 30 steps): 33 s on 4 vCPUs (AMD EPYC)"}, {"method": "PBE", "program": "VASP 6.6.1", "caution": "Some of these results are doubtful; see the notes after them.", "values": {"volume": 33.02, "a": 6.36, "b": 11.142, "c": 5.591}, "minus_measured": {"volume": 8.38, "a": 0.76, "b": 1.592, "c": 0.061}, "volume_above_measured_percent": 34.0}, {"method": "PBE", "program": "our DFT code", "caution": "Some of these results are doubtful; see the notes after them.", "values": {"volume": 33.06, "a": 6.366, "b": 11.144, "c": 5.592}, "minus_measured": {"volume": 8.42, "a": 0.766, "b": 1.594, "c": 0.062}, "volume_above_measured_percent": 34.1, "vCPU_hours": 0.034, "longest_run": "Our DFT code, PBE relaxation (6 atoms, 72 k-points, 11 steps): 7 s on 4 vCPUs (AMD EPYC)"}, {"method": "PBEsol", "program": "our DFT code", "values": {"volume": 26.17, "a": 6.041, "b": 9.373, "c": 5.545}, "minus_measured": {"volume": 1.53, "a": 0.441, "b": -0.177, "c": 0.015}, "volume_above_measured_percent": 6.2, "vCPU_hours": 0.033, "longest_run": "Our DFT code, PBEsol relaxation (6 atoms, 72 k-points, 10 steps): 7 s on 4 vCPUs (AMD EPYC)"}, {"method": "PBEsol", "program": "VASP 6.6.1", "values": {"volume": 26.15, "a": 5.998, "b": 9.434, "c": 5.547}, "minus_measured": {"volume": 1.51, "a": 0.398, "b": -0.116, "c": 0.017}, "volume_above_measured_percent": 6.1}, {"method": "revPBE", "program": "our DFT code", "caution": "Some of these results are doubtful; see the notes after them.", "values": {"volume": 48.15, "a": 7.667, "b": 13.413, "c": 5.619}, "minus_measured": {"volume": 23.51, "a": 2.067, "b": 3.863, "c": 0.089}, "volume_above_measured_percent": 95.4, "vCPU_hours": 0.037, "longest_run": "Our DFT code, revPBE relaxation (6 atoms, 72 k-points, 14 steps): 10 s on 4 vCPUs (AMD EPYC)"}, {"method": "RPBE", "program": "our DFT code", "caution": "Some of these results are doubtful; see the notes after them.", "values": {"volume": 40.26, "a": 6.958, "b": 12.339, "c": 5.627}, "minus_measured": {"volume": 15.62, "a": 1.358, "b": 2.789, "c": 0.097}, "volume_above_measured_percent": 63.3, "vCPU_hours": 0.036, "longest_run": "Our DFT code, RPBE relaxation (6 atoms, 72 k-points, 11 steps): 8 s on 4 vCPUs (AMD EPYC)"}], "GGAs with dispersion forces": [{"method": "BEEF-vdW", "program": "VASP 6.6.1", "values": {"volume": 28.0, "a": 5.753, "b": 10.473, "c": 5.578}, "minus_measured": {"volume": 3.36, "a": 0.153, "b": 0.923, "c": 0.048}, "volume_above_measured_percent": 13.6}, {"method": "optB86b-vdW", "program": "VASP 6.6.1", "values": {"volume": 24.21, "a": 5.475, "b": 9.537, "c": 5.564}, "minus_measured": {"volume": -0.43, "a": -0.125, "b": -0.013, "c": 0.034}, "volume_above_measured_percent": -1.8}, {"method": "optB88-vdW", "program": "VASP 6.6.1", "values": {"volume": 24.49, "a": 5.48, "b": 9.588, "c": 5.594}, "minus_measured": {"volume": -0.15, "a": -0.12, "b": 0.038, "c": 0.064}, "volume_above_measured_percent": -0.6}, {"method": "PBE+D3", "program": "our DFT code", "values": {"volume": 23.82, "a": 5.407, "b": 9.565, "c": 5.527}, "minus_measured": {"volume": -0.82, "a": -0.193, "b": 0.015, "c": -0.003}, "volume_above_measured_percent": -3.3, "vCPU_hours": 0.031, "longest_run": "Our DFT code, PBE+D3 relaxation (6 atoms, 72 k-points, 9 steps): 6 s on 4 vCPUs (AMD EPYC)"}, {"method": "rev-vdW-DF2", "program": "VASP 6.6.1", "values": {"volume": 24.24, "a": 5.494, "b": 9.508, "c": 5.57}, "minus_measured": {"volume": -0.4, "a": -0.106, "b": -0.042, "c": 0.04}, "volume_above_measured_percent": -1.6}, {"method": "revPBE+D3", "program": "our DFT code", "values": {"volume": 22.29, "a": 5.197, "b": 9.384, "c": 5.485}, "minus_measured": {"volume": -2.35, "a": -0.403, "b": -0.166, "c": -0.045}, "volume_above_measured_percent": -9.5, "vCPU_hours": 0.03, "longest_run": "Our DFT code, revPBE+D3 relaxation (6 atoms, 72 k-points, 9 steps): 5 s on 4 vCPUs (AMD EPYC)"}, {"method": "rVV10", "program": "VASP 6.6.1", "values": {"volume": 24.24, "a": 5.475, "b": 9.491, "c": 5.599}, "minus_measured": {"volume": -0.4, "a": -0.125, "b": -0.059, "c": 0.069}, "volume_above_measured_percent": -1.6}, {"method": "vdW-DF-cx", "program": "VASP 6.6.1", "values": {"volume": 24.26, "a": 5.528, "b": 9.486, "c": 5.552}, "minus_measured": {"volume": -0.38, "a": -0.072, "b": -0.064, "c": 0.022}, "volume_above_measured_percent": -1.6}, {"method": "vdW-DF2", "program": "VASP 6.6.1", "values": {"volume": 26.47, "a": 5.612, "b": 9.927, "c": 5.702}, "minus_measured": {"volume": 1.83, "a": 0.012, "b": 0.377, "c": 0.172}, "volume_above_measured_percent": 7.4}, {"method": "vdW-DF3-opt2", "program": "VASP 6.6.1", "values": {"volume": 23.78, "a": 5.48, "b": 9.361, "c": 5.561}, "minus_measured": {"volume": -0.86, "a": -0.12, "b": -0.189, "c": 0.031}, "volume_above_measured_percent": -3.5}], "meta-GGAs": [{"method": "LAK", "program": "VASP 6.6.1", "values": {"volume": 25.21, "a": 5.58, "b": 9.775, "c": 5.546}, "minus_measured": {"volume": 0.57, "a": -0.02, "b": 0.225, "c": 0.016}, "volume_above_measured_percent": 2.3}, {"method": "MS2", "program": "VASP 6.6.1", "values": {"volume": 28.44, "a": 6.033, "b": 10.123, "c": 5.588}, "minus_measured": {"volume": 3.8, "a": 0.433, "b": 0.573, "c": 0.058}, "volume_above_measured_percent": 15.4}, {"method": "OFR2", "program": "VASP 6.6.1", "values": {"volume": 25.21, "a": 5.692, "b": 9.587, "c": 5.544}, "minus_measured": {"volume": 0.57, "a": 0.092, "b": 0.037, "c": 0.014}, "volume_above_measured_percent": 2.3}, {"method": "revTPSS", "program": "VASP 6.6.1", "caution": "Some of these results are doubtful; see the notes after them.", "values": {"volume": 39.58, "a": 6.931, "b": 12.33, "c": 5.558}, "minus_measured": {"volume": 14.94, "a": 1.331, "b": 2.78, "c": 0.028}, "volume_above_measured_percent": 60.6}, {"method": "r²SCAN", "program": "our DFT code", "values": {"volume": 26.55, "a": 5.802, "b": 9.904, "c": 5.545}, "minus_measured": {"volume": 1.91, "a": 0.202, "b": 0.354, "c": 0.015}, "volume_above_measured_percent": 7.7, "vCPU_hours": 0.027, "longest_run": "Our DFT code, r²SCAN relaxation (6 atoms, 72 k-points, 7 steps): 6 s on 4 vCPUs (AMD EPYC)"}, {"method": "r²SCAN", "program": "VASP 6.6.1", "values": {"volume": 26.54, "a": 5.785, "b": 9.928, "c": 5.545}, "minus_measured": {"volume": 1.9, "a": 0.185, "b": 0.378, "c": 0.015}, "volume_above_measured_percent": 7.7}, {"method": "r²SCAN", "program": "ABINIT 10.8.3", "values": {"volume": 26.54, "a": 5.783, "b": 9.926, "c": 5.55}, "minus_measured": {"volume": 1.9, "a": 0.183, "b": 0.376, "c": 0.02}, "volume_above_measured_percent": 7.7}, {"method": "r²SCAN+D3", "program": "our DFT code", "values": {"volume": 24.27, "a": 5.499, "b": 9.601, "c": 5.517}, "minus_measured": {"volume": -0.37, "a": -0.101, "b": 0.051, "c": -0.013}, "volume_above_measured_percent": -1.5, "vCPU_hours": 0.03, "longest_run": "Our DFT code, r²SCAN+D3 relaxation (6 atoms, 72 k-points, 9 steps): 7 s on 4 vCPUs (AMD EPYC)"}, {"method": "r²SCAN+D4", "program": "our DFT code", "values": {"volume": 24.6, "a": 5.54, "b": 9.651, "c": 5.523}, "minus_measured": {"volume": -0.04, "a": -0.06, "b": 0.101, "c": -0.007}, "volume_above_measured_percent": -0.2, "vCPU_hours": 0.038, "longest_run": "Our DFT code, r²SCAN+D4 single point with band energies (6 atoms, 72 k-points, bands at 18 k-points): 10 s on 4 vCPUs (AMD EPYC 7R43)"}, {"method": "r²SCAN+rVV10", "program": "our DFT code", "values": {"volume": 24.33, "a": 5.537, "b": 9.543, "c": 5.524}, "minus_measured": {"volume": -0.31, "a": -0.063, "b": -0.007, "c": -0.006}, "volume_above_measured_percent": -1.3, "vCPU_hours": 0.03, "longest_run": "Our DFT code, r²SCAN+rVV10 relaxation (6 atoms, 72 k-points, 9 steps): 7 s on 4 vCPUs (AMD EPYC 9R45)"}, {"method": "r²SCAN-L", "program": "VASP 6.6.1", "values": {"volume": 25.93, "a": 5.732, "b": 9.771, "c": 5.555}, "minus_measured": {"volume": 1.29, "a": 0.132, "b": 0.221, "c": 0.025}, "volume_above_measured_percent": 5.2}, {"method": "SCAN", "program": "VASP 6.6.1", "values": {"volume": 25.6, "a": 5.689, "b": 9.752, "c": 5.537}, "minus_measured": {"volume": 0.96, "a": 0.089, "b": 0.202, "c": 0.007}, "volume_above_measured_percent": 3.9}], "hybrid functionals": [{"method": "B3LYP", "program": "our DFT code", "caution": "Some of these results are doubtful; see the notes after them.", "values": {"volume": 75.82}, "minus_measured": {"volume": 51.18}, "volume_above_measured_percent": 207.6, "vCPU_hours": 0.4, "longest_run": "Our DFT code, B3LYP relaxation (6 atoms, 3×3×3 k-mesh, 22 steps): 51 s on 16 vCPUs (AMD EPYC)"}, {"method": "HSE06", "program": "our DFT code", "caution": "Some of these results are doubtful; see the notes after them.", "values": {"volume": 31.81, "a": 6.285, "b": 10.923, "c": 5.562}, "minus_measured": {"volume": 7.17, "a": 0.685, "b": 1.373, "c": 0.032}, "volume_above_measured_percent": 29.1, "vCPU_hours": 0.21, "longest_run": "Our DFT code, HSE06 relaxation (6 atoms, 3×3×3 k-mesh, 9 steps): 26 s on 16 vCPUs (Intel Xeon)"}, {"method": "HSE06", "program": "VASP 6.6.1", "caution": "Some of these results are doubtful; see the notes after them.", "values": {"volume": 31.77, "a": 6.185, "b": 11.093, "c": 5.557}, "minus_measured": {"volume": 7.13, "a": 0.585, "b": 1.543, "c": 0.027}, "volume_above_measured_percent": 28.9}, {"method": "HSE06+D3", "program": "our DFT code", "values": {"volume": 23.21, "a": 5.323, "b": 9.516, "c": 5.497}, "minus_measured": {"volume": -1.43, "a": -0.277, "b": -0.034, "c": -0.033}, "volume_above_measured_percent": -5.8, "vCPU_hours": 0.16, "longest_run": "Our DFT code, HSE06+D3 relaxation (6 atoms, 3×3×3 k-mesh, 8 steps): 18 s on 16 vCPUs (Intel Xeon)"}, {"method": "HSEsol", "program": "our DFT code", "values": {"volume": 26.64, "a": 5.971, "b": 9.679, "c": 5.531}, "minus_measured": {"volume": 2.0, "a": 0.371, "b": 0.129, "c": 0.001}, "volume_above_measured_percent": 8.1, "vCPU_hours": 0.4, "longest_run": "Our DFT code, HSEsol relaxation (6 atoms, 3×3×3 k-mesh, 10 steps): 67 s on 16 vCPUs (Intel Xeon)"}, {"method": "PBE0", "program": "our DFT code", "caution": "Some of these results are doubtful; see the notes after them.", "values": {"volume": 31.9, "a": 6.277, "b": 10.973, "c": 5.558}, "minus_measured": {"volume": 7.26, "a": 0.677, "b": 1.423, "c": 0.028}, "volume_above_measured_percent": 29.4, "vCPU_hours": 0.27, "longest_run": "Our DFT code, PBE0 relaxation (6 atoms, 3×3×3 k-mesh, 11 steps): 34 s on 16 vCPUs (Intel Xeon)"}, {"method": "r²SCAN0", "program": "our DFT code", "values": {"volume": 26.56, "a": 5.809, "b": 9.921, "c": 5.529}, "minus_measured": {"volume": 1.92, "a": 0.209, "b": 0.371, "c": -0.001}, "volume_above_measured_percent": 7.8, "vCPU_hours": 0.14, "longest_run": "Our DFT code, r²SCAN0 relaxation (6 atoms, 3×3×3 k-mesh, 5 steps): 16 s on 16 vCPUs (Intel Xeon)"}, {"method": "r²SCANh", "program": "our DFT code", "values": {"volume": 26.57, "a": 5.81, "b": 9.907, "c": 5.539}, "minus_measured": {"volume": 1.93, "a": 0.21, "b": 0.357, "c": 0.009}, "volume_above_measured_percent": 7.8, "vCPU_hours": 0.14, "longest_run": "Our DFT code, r²SCANh relaxation (6 atoms, 3×3×3 k-mesh, 5 steps): 15 s on 16 vCPUs (Intel Xeon)"}]}, "notes_on_the_results": {"notes_on_several_methods": [{"methods": ["AM05", "BLYP", "revPBE", "RPBE", "revTPSS", "B3LYP"], "note": "Its relaxation moved far from the starting structure, so its bonding may differ from the real crystal's."}, {"methods": ["AM05", "BLYP", "PBE", "revPBE", "RPBE", "revTPSS", "B3LYP", "HSE06", "PBE0"], "note": "Its layers, chains or molecules are all but unbound in this functional, so its volume probably depends on where the relaxation stopped."}]}}